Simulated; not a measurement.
{"formula": "Pb3O4", "space_group": "P4_2/mbc", "property": "formation and cohesive energy", "units": {"formation energy": "eV per atom", "cohesive energy": "eV per atom"}, "notes": ["A measured enthalpy of formation is usually for about 298 K, and from the elements in their standard states. It includes zero-point motion and the heat that the compound and its elements take up from 0 K, which a calculated formation energy leaves out.", "The measured volume is a single paper's, mostly at room temperature, and other papers' can differ from it by 1 or 2%.", "The starting structure is a measured one from the Crystallography Open Database, with 28 atoms in the primitive cell.", "A method without structure_from relaxed the crystal itself. Its time sums all of its runs on this crystal, with any search of magnetic orders. A method with structure_from starts from that ground state, whose runs its time leaves out, and so does one with relaxed_again_from, which then relaxes the crystal by its own method. Runs on elements and free atoms, which many crystals share, are mostly left out too. Machines differ, so like runs' times can differ severalfold. K-points are counted before symmetry."], "measured": [{"quantity": "enthalpy of formation", "value": -1.064, "conditions": "at room temperature, taken here to be of the form with space group P4_2/mbc", "source": "quoted by Friedrich et al., arXiv:1811.08952, 2018"}, {"quantity": "cohesive energy", "value": 3.41, "conditions": "as an enthalpy, which we made from the first enthalpy of formation above and the elements' measured enthalpies of atomisation at 298 K", "source": "for the elements, Cox et al., CODATA Key Values for Thermodynamics, 1989", "remark": "Vibrations, and the free atoms' spin–orbit coupling, usually put such a value below the cohesive energy that is calculated without them, most of all with light or with heavy elements."}], "calculated": {"the local density approximation": [{"method": "LDA", "program": "our DFT code", "notes": ["Its PAW files were made for PBE, and in tests two programs' LDA formation energies typically differed by 0.01 eV per atom, and by 0.02 in oxides."], "values": {"formation energy": -1.235}, "minus_measured": {"formation energy": -0.171}, "volume_above_measured_percent": -1.9, "vCPU_hours": 0.15, "longest_run": "Our DFT code, LDA single point with band energies (28 atoms, 24 k-points, bands at 22 k-points): 33 s on 4 vCPUs (Intel Xeon)"}], "GGAs": [{"method": "BLYP", "program": "our DFT code", "values": {"formation energy": -1.089}, "minus_measured": {"formation energy": -0.025}, "volume_above_measured_percent": 15.5, "vCPU_hours": 0.23, "longest_run": "Our DFT code, BLYP relaxation (28 atoms, 16 k-points, 7 steps): 63 s on 4 vCPUs (Intel Xeon)"}, {"method": "PBE", "program": "VASP 6.6.1", "values": {"formation energy": -1.01}, "minus_measured": {"formation energy": 0.054}, "volume_above_measured_percent": 9.0}, {"method": "PBE", "program": "our DFT code", "values": {"formation energy": -1.016}, "minus_measured": {"formation energy": 0.048}, "volume_above_measured_percent": 8.7, "vCPU_hours": 0.12, "longest_run": "Our DFT code, PBE single point (28 atoms, 72 k-points): 24 s on 4 vCPUs (AMD EPYC)"}, {"method": "PBEsol", "program": "our DFT code", "values": {"formation energy": -1.048}, "minus_measured": {"formation energy": 0.016}, "volume_above_measured_percent": 2.2, "vCPU_hours": 0.14, "longest_run": "Our DFT code, PBEsol relaxation (28 atoms, 16 k-points, 6 steps): 53 s on 4 vCPUs (Intel Xeon)"}, {"method": "PBEsol", "program": "VASP 6.6.1", "values": {"formation energy": -1.046}, "minus_measured": {"formation energy": 0.018}, "volume_above_measured_percent": 2.5}, {"method": "revPBE", "program": "our DFT code", "values": {"formation energy": -0.914}, "minus_measured": {"formation energy": 0.15}, "volume_above_measured_percent": 13.0, "vCPU_hours": 0.13, "longest_run": "Our DFT code, revPBE single point (28 atoms, 72 k-points): 25 s on 4 vCPUs (AMD EPYC)"}, {"method": "RPBE", "program": "our DFT code", "values": {"formation energy": -0.92}, "minus_measured": {"formation energy": 0.144}, "volume_above_measured_percent": 14.6, "vCPU_hours": 0.16, "longest_run": "Our DFT code, RPBE single point (28 atoms, 72 k-points): 56 s on 4 vCPUs (Intel Xeon)"}], "GGAs with dispersion forces": [{"method": "BEEF-vdW", "program": "VASP 6.6.1", "values": {"formation energy": -1.051}, "minus_measured": {"formation energy": 0.013}, "volume_above_measured_percent": 11.4}, {"method": "optB86b-vdW", "program": "VASP 6.6.1", "values": {"formation energy": -1.121}, "minus_measured": {"formation energy": -0.057}, "volume_above_measured_percent": 3.7}, {"method": "optB88-vdW", "program": "VASP 6.6.1", "values": {"formation energy": -1.176}, "minus_measured": {"formation energy": -0.112}, "volume_above_measured_percent": 5.3}, {"method": "PBE+D3", "program": "our DFT code", "values": {"formation energy": -1.049}, "minus_measured": {"formation energy": 0.015}, "volume_above_measured_percent": 4.1, "vCPU_hours": 0.12, "longest_run": "Our DFT code, PBE+D3 single point (28 atoms, 72 k-points): 24 s on 4 vCPUs (AMD EPYC)"}, {"method": "rev-vdW-DF2", "program": "VASP 6.6.1", "values": {"formation energy": -1.112}, "minus_measured": {"formation energy": -0.048}, "volume_above_measured_percent": 4.6}, {"method": "revPBE+D3", "program": "our DFT code", "values": {"formation energy": -0.984}, "minus_measured": {"formation energy": 0.08}, "volume_above_measured_percent": 3.9, "vCPU_hours": 0.21, "longest_run": "Our DFT code, revPBE+D3 single point (28 atoms, 16 k-points, spin-polarised): 57 s on 4 vCPUs (Intel Xeon)"}, {"method": "rVV10", "program": "VASP 6.6.1", "values": {"formation energy": -1.15}, "minus_measured": {"formation energy": -0.086}, "volume_above_measured_percent": 6.9}, {"method": "vdW-DF-cx", "program": "VASP 6.6.1", "values": {"formation energy": -1.067}, "minus_measured": {"formation energy": -0.003}, "volume_above_measured_percent": 2.2}, {"method": "vdW-DF2", "program": "VASP 6.6.1", "values": {"formation energy": -1.231}, "minus_measured": {"formation energy": -0.167}, "volume_above_measured_percent": 15.2}, {"method": "vdW-DF3-opt2", "program": "VASP 6.6.1", "values": {"formation energy": -1.138}, "minus_measured": {"formation energy": -0.074}, "volume_above_measured_percent": 3.9}], "meta-GGAs": [{"method": "LAK", "program": "VASP 6.6.1", "values": {"formation energy": -1.214}, "minus_measured": {"formation energy": -0.15}, "volume_above_measured_percent": 7.7}, {"method": "MS2", "program": "VASP 6.6.1", "values": {"formation energy": -1.003}, "minus_measured": {"formation energy": 0.061}, "volume_above_measured_percent": 2.1}, {"method": "revTPSS", "program": "VASP 6.6.1", "notes": ["In our tests this functional took one or more elements, which it isn't run on, to energies that seem too low by over 0.1 eV per atom. A compound could do the same."], "values": {"formation energy": -1.006}, "minus_measured": {"formation energy": 0.058}, "volume_above_measured_percent": 4.0}, {"method": "r²SCAN", "program": "our DFT code", "values": {"formation energy": -1.166, "cohesive energy": 4.0}, "minus_measured": {"formation energy": -0.102, "cohesive energy": 0.59}, "volume_above_measured_percent": 3.1, "vCPU_hours": 0.24, "longest_run": "Our DFT code, r²SCAN single point (28 atoms, 16 k-points, spin-polarised): 48 s on 4 vCPUs (Intel Xeon Platinum 8259CL)"}, {"method": "r²SCAN", "program": "VASP 6.6.1", "values": {"formation energy": -1.157, "cohesive energy": 3.97}, "minus_measured": {"formation energy": -0.093, "cohesive energy": 0.56}, "volume_above_measured_percent": 3.5}, {"method": "r²SCAN", "program": "ABINIT 10.8.3", "notes": ["With this program's PAW files, the formation energies of some oxides, nitrides and fluorides lay 0.04 to 0.07 eV per atom from another program's in tests."], "values": {"formation energy": -1.14}, "minus_measured": {"formation energy": -0.076}, "volume_above_measured_percent": 3.7}, {"method": "r²SCAN+D3", "program": "our DFT code", "values": {"formation energy": -1.183}, "minus_measured": {"formation energy": -0.119}, "volume_above_measured_percent": 1.2, "vCPU_hours": 0.25, "longest_run": "Our DFT code, r²SCAN+D3 single point (28 atoms, 16 k-points, spin-polarised): 69 s on 4 vCPUs (Intel Xeon)"}, {"method": "r²SCAN+D4", "program": "our DFT code", "values": {"formation energy": -1.199}, "minus_measured": {"formation energy": -0.135}, "volume_above_measured_percent": 3.5, "vCPU_hours": 0.24, "longest_run": "Our DFT code, r²SCAN+D4 single point (28 atoms, 16 k-points, spin-polarised): 67 s on 4 vCPUs (Intel Xeon)"}, {"method": "r²SCAN+rVV10", "program": "our DFT code", "values": {"formation energy": -1.198, "cohesive energy": 4.16}, "minus_measured": {"formation energy": -0.134, "cohesive energy": 0.75}, "volume_above_measured_percent": 0.6, "vCPU_hours": 0.19, "longest_run": "Our DFT code, r²SCAN+rVV10 single point (28 atoms, 16 k-points, spin-polarised): 24 s on 4 vCPUs (AMD EPYC)"}, {"method": "SCAN", "program": "VASP 6.6.1", "values": {"formation energy": -1.041}, "minus_measured": {"formation energy": 0.023}, "volume_above_measured_percent": 2.2}, {"method": "r²SCAN+rVV10, corrected for spin–orbit coupling", "program": "our DFT code", "structure_from": "r²SCAN+rVV10", "spin_orbit_shift_from": {"formation energy": "r²SCAN+rVV10+SOC in our DFT code"}, "values": {"formation energy": -1.093}, "minus_measured": {"formation energy": -0.029}, "vCPU_hours": 0.16, "longest_run": "Our DFT code, r²SCAN+rVV10+SOC single point with band energies (28 atoms, 3×3×3 k-mesh, bands at 12 k-points): 20 s on 16 vCPUs (AMD EPYC)"}, {"method": "r²SCAN, corrected for spin–orbit coupling", "program": "our DFT code", "structure_from": "r²SCAN", "spin_orbit_shift_from": {"formation energy": "r²SCAN+SOC in our DFT code"}, "values": {"formation energy": -1.059}, "minus_measured": {"formation energy": 0.005}, "vCPU_hours": 0.16, "H100_GPU_hours": 0.00099, "longest_run": "Our DFT code, r²SCAN+SOC single point with band energies (28 atoms, 3×3×3 k-mesh, bands at 12 k-points): 35 s on 16 vCPUs (Intel Xeon)"}], "hybrid functionals": [{"method": "B3LYP", "program": "our DFT code", "values": {"formation energy": -1.094}, "minus_measured": {"formation energy": -0.03}, "volume_above_measured_percent": 9.3, "vCPU_hours": 1.6, "longest_run": "Our DFT code, B3LYP single point with band energies (28 atoms, 36 k-points, bands at 1 k-point): 1.8 min on 32 vCPUs (AMD EPYC)"}, {"method": "HSE06", "program": "our DFT code", "values": {"formation energy": -0.965}, "minus_measured": {"formation energy": 0.099}, "volume_above_measured_percent": 3.8, "vCPU_hours": 0.64, "longest_run": "Our DFT code, HSE06 relaxation (28 atoms, 3×3×3 k-mesh, 5 steps): 62 s on 16 vCPUs (AMD EPYC)"}, {"method": "HSE06", "program": "VASP 6.6.1", "values": {"formation energy": -0.996}, "minus_measured": {"formation energy": 0.068}, "volume_above_measured_percent": 3.8}, {"method": "HSE06+D3", "program": "our DFT code", "values": {"formation energy": -0.98}, "minus_measured": {"formation energy": 0.084}, "volume_above_measured_percent": -1.4, "vCPU_hours": 0.72, "longest_run": "Our DFT code, HSE06+D3 relaxation (28 atoms, 3×3×3 k-mesh, 6 steps): 75 s on 16 vCPUs (AMD EPYC)"}, {"method": "HSEsol", "program": "our DFT code", "values": {"formation energy": -1.005}, "minus_measured": {"formation energy": 0.059}, "volume_above_measured_percent": -0.2, "vCPU_hours": 1.9, "longest_run": "Our DFT code, HSEsol relaxation (28 atoms, 3×3×3 k-mesh, 5 steps): 4.7 min on 16 vCPUs (AMD EPYC)"}, {"method": "PBE0", "program": "our DFT code", "values": {"formation energy": -0.991}, "minus_measured": {"formation energy": 0.073}, "volume_above_measured_percent": 3.6, "vCPU_hours": 0.69, "longest_run": "Our DFT code, PBE0 relaxation (28 atoms, 3×3×3 k-mesh, 5 steps): 75 s on 16 vCPUs (AMD EPYC)"}, {"method": "r²SCAN0", "program": "our DFT code", "values": {"formation energy": -1.099}, "minus_measured": {"formation energy": -0.035}, "volume_above_measured_percent": 0.8, "vCPU_hours": 0.74, "longest_run": "Our DFT code, r²SCAN0 relaxation (28 atoms, 3×3×3 k-mesh, 6 steps): 93 s on 16 vCPUs (AMD EPYC)"}, {"method": "r²SCANh", "program": "our DFT code", "values": {"formation energy": -1.136}, "minus_measured": {"formation energy": -0.072}, "volume_above_measured_percent": 2.3, "vCPU_hours": 0.84, "longest_run": "Our DFT code, r²SCAN single point with band energies (28 atoms, 16 k-points, bands at 59 k-points): 95 s on 4 vCPUs (Intel Xeon Platinum 8375C)"}, {"method": "HSE06, corrected for spin–orbit coupling", "program": "our DFT code", "structure_from": "HSE06", "spin_orbit_shift_from": {"formation energy": "r²SCAN+SOC in our DFT code"}, "values": {"formation energy": -0.858}, "minus_measured": {"formation energy": 0.206}, "vCPU_hours": 0.88, "longest_run": "Our DFT code, HSE06+SOC single point (28 atoms, 8 k-points): 80 s on 32 vCPUs (AMD EPYC)"}]}, "without_a_value": [{"methods": ["AM05 in VASP"], "why": "It ran, and gave no value of this that we count. Its report says: Elemental O couldn't be calculated in AM05, so there is no formation energy."}, {"methods": ["r²SCAN-L in VASP"], "why": "Our set-up doesn't run it."}, {"methods": ["OFR2 in VASP"], "why": "Our set-up doesn't run it."}]}